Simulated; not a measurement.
{"formula": "Ca", "space_group": "Fm-3m", "property": "stiffness", "units": {"bulk modulus": "GPa", "elastic constant C₁₁": "GPa", "elastic constant C₁₂": "GPa", "elastic constant C₄₄": "GPa"}, "notes": ["Crystals usually soften as they warm, so a modulus that is measured at room temperature tends to lie below the true one at 0 K.", "The starting structure is a measured one from the Crystallography Open Database, with 1 atom in the primitive cell.", "Each ground state has the lowest of a few collinear magnetic orders, which needn't be the real crystal's.", "A method without structure_from relaxed the crystal itself. Its time sums all of its runs on this crystal, with any search of magnetic orders. A method with structure_from starts from that ground state, whose runs its time leaves out, and so does one with relaxed_again_from, which then relaxes the crystal by its own method. Runs on elements and free atoms, which many crystals share, are mostly left out too. Machines differ, so like runs' times can differ severalfold. K-points are counted before symmetry."], "notes_on_several_methods": [{"methods": ["B3LYP", "PBE0", "r²SCAN0", "r²SCANh"], "note": "With unscreened exchange a metal's shear constants may be further off."}], "caution": "Some of these results are doubtful; see the notes after them.", "measured": [{"quantity": "bulk modulus", "value": 18.4, "source": "quoted by Jana et al., arXiv:1807.00350, 2018"}, {"quantity": "elastic constant C₁₁", "value": 27.8, "source": "quoted by Patel et al., Journal of Nano- and Electronic Physics, 2019"}, {"quantity": "elastic constant C₁₂", "value": 18.2, "source": "quoted by Patel et al., Journal of Nano- and Electronic Physics, 2019"}, {"quantity": "elastic constant C₄₄", "value": 16.3, "source": "quoted by Patel et al., Journal of Nano- and Electronic Physics, 2019"}], "calculated": {"learned potentials": [{"method": "PET-MAD, Reuss's bound at 300 K, on a structure that the potential relaxed and DFT didn't", "program": "the learned potential PET-MAD", "relaxed_again_from": "r²SCAN", "calculation": "quasi-harmonic phonons in a learned potential", "values": {"bulk modulus": 16.8}, "details": {"bulk modulus": "and 17.5 at 0 K without vibrations"}, "minus_measured": {"bulk modulus": -1.6}, "vCPU_hours": 0.033, "longest_run": "The learned potential PET-MAD, relaxation, and quasi-harmonic phonons in supercells (1-atom unit cell): 20 s on 4 vCPUs (AMD EPYC)"}, {"method": "PET-OMAD, Reuss's bound at 300 K, on a structure that the potential relaxed and DFT didn't", "program": "the learned potential PET-OMAD", "relaxed_again_from": "r²SCAN", "calculation": "quasi-harmonic phonons in a learned potential", "values": {"bulk modulus": 17.0}, "details": {"bulk modulus": "and 17.7 at 0 K without vibrations"}, "minus_measured": {"bulk modulus": -1.4}, "vCPU_hours": 0.029, "longest_run": "The learned potential PET-OMAD, relaxation, and quasi-harmonic phonons in supercells (1-atom unit cell): 18 s on 4 vCPUs (AMD EPYC)"}, {"method": "PET-OMat, Reuss's bound at 300 K, on a structure that the potential relaxed and DFT didn't", "program": "the learned potential PET-OMat", "relaxed_again_from": "r²SCAN", "calculation": "quasi-harmonic phonons in a learned potential", "values": {"bulk modulus": 15.8}, "details": {"bulk modulus": "and 17.0 at 0 K without vibrations"}, "minus_measured": {"bulk modulus": -2.6}, "vCPU_hours": 0.03, "longest_run": "The learned potential PET-OMat, relaxation, and quasi-harmonic phonons in supercells (1-atom unit cell): 19 s on 4 vCPUs (AMD EPYC)"}], "the local density approximation": [{"method": "LDA", "program": "our DFT code", "structure_from": "LDA", "calculation": "small strains", "values": {"bulk modulus": 19.3, "elastic constant C₁₁": 23.7, "elastic constant C₁₂": 17.1, "elastic constant C₄₄": 11.6}, "minus_measured": {"bulk modulus": 0.9, "elastic constant C₁₁": -4.1, "elastic constant C₁₂": -1.1, "elastic constant C₄₄": -4.7}, "vCPU_hours": 0.0089, "longest_run": "Our DFT code, LDA relaxation in a fixed cell for the elastic constants (1 atom, 22×22×22 k-mesh, 1 step): 4 s on 4 vCPUs (AMD EPYC)"}], "GGAs": [{"method": "AM05", "program": "VASP 6.6.1", "structure_from": "AM05", "calculation": "small strains", "values": {"bulk modulus": 17.4, "elastic constant C₁₁": 22.7, "elastic constant C₁₂": 14.8, "elastic constant C₄₄": 13.4}, "minus_measured": {"bulk modulus": -1.0, "elastic constant C₁₁": -5.1, "elastic constant C₁₂": -3.4, "elastic constant C₄₄": -2.9}}, {"method": "BLYP", "program": "our DFT code", "structure_from": "BLYP", "calculation": "small strains", "values": {"bulk modulus": 15.4, "elastic constant C₁₁": 19.9, "elastic constant C₁₂": 13.1, "elastic constant C₄₄": 8.9}, "minus_measured": {"bulk modulus": -3.0, "elastic constant C₁₁": -7.9, "elastic constant C₁₂": -5.1, "elastic constant C₄₄": -7.4}, "vCPU_hours": 0.01, "longest_run": "Our DFT code, BLYP relaxation in a fixed cell for the elastic constants (1 atom, 21×21×21 k-mesh, 1 step): 5 s on 4 vCPUs (AMD EPYC)"}, {"method": "PBE", "program": "our DFT code", "structure_from": "PBE", "calculation": "small strains", "values": {"bulk modulus": 17.1, "elastic constant C₁₁": 22.3, "elastic constant C₁₂": 14.5, "elastic constant C₄₄": 13.1}, "minus_measured": {"bulk modulus": -1.3, "elastic constant C₁₁": -5.5, "elastic constant C₁₂": -3.7, "elastic constant C₄₄": -3.2}, "vCPU_hours": 0.027, "longest_run": "Our DFT code, PBE relaxation in a fixed cell for the elastic constants (1 atom, 21×21×21 k-mesh, 1 step): 12 s on 4 vCPUs (Intel Xeon)"}, {"method": "PBEsol", "program": "our DFT code", "structure_from": "PBEsol", "calculation": "small strains", "values": {"bulk modulus": 17.5, "elastic constant C₁₁": 22.8, "elastic constant C₁₂": 14.9, "elastic constant C₄₄": 12.2}, "minus_measured": {"bulk modulus": -0.9, "elastic constant C₁₁": -5.0, "elastic constant C₁₂": -3.3, "elastic constant C₄₄": -4.1}, "vCPU_hours": 0.0089, "longest_run": "Our DFT code, PBEsol relaxation in a fixed cell for the elastic constants (1 atom, 21×21×21 k-mesh, 1 step): 4 s on 4 vCPUs (AMD EPYC)"}, {"method": "PBEsol, Reuss's bound at 300 K, on the crystal relaxed again in that", "program": "Our DFT code; the learned potential PET-OMAD; the learned potential PET-MAD; the learned potential PET-OMat", "relaxed_again_from": "r²SCAN", "calculation": "quasi-harmonic phonons", "notes": ["Learned potentials only chose its wavevectors and screened its stability."], "values": {"bulk modulus": 17.2}, "details": {"bulk modulus": "and 18.1 at 0 K without vibrations"}, "minus_measured": {"bulk modulus": -1.2}, "vCPU_hours": 0.17, "longest_run": "Our DFT code, PBEsol single point (6 atoms, 126 k-points): 10 s on 4 vCPUs (AMD EPYC)"}, {"method": "revPBE", "program": "our DFT code", "structure_from": "revPBE", "calculation": "small strains", "values": {"bulk modulus": 16.2, "elastic constant C₁₁": 21.3, "elastic constant C₁₂": 13.6, "elastic constant C₄₄": 13.9}, "minus_measured": {"bulk modulus": -2.2, "elastic constant C₁₁": -6.5, "elastic constant C₁₂": -4.6, "elastic constant C₄₄": -2.4}, "vCPU_hours": 0.0089, "longest_run": "Our DFT code, revPBE relaxation in a fixed cell for the elastic constants (1 atom, 21×21×21 k-mesh, 1 step): 4 s on 4 vCPUs (AMD EPYC)"}, {"method": "RPBE", "program": "our DFT code", "structure_from": "RPBE", "calculation": "small strains", "values": {"bulk modulus": 16.0, "elastic constant C₁₁": 21.0, "elastic constant C₁₂": 13.5, "elastic constant C₄₄": 13.9}, "minus_measured": {"bulk modulus": -2.4, "elastic constant C₁₁": -6.8, "elastic constant C₁₂": -4.7, "elastic constant C₄₄": -2.4}, "vCPU_hours": 0.01, "longest_run": "Our DFT code, RPBE relaxation in a fixed cell for the elastic constants (1 atom, 21×21×21 k-mesh, 1 step): 5 s on 4 vCPUs (AMD EPYC)"}], "GGAs with dispersion forces": [{"method": "BEEF-vdW", "program": "VASP 6.6.1", "structure_from": "BEEF-vdW", "calculation": "small strains", "values": {"bulk modulus": 16.5, "elastic constant C₁₁": 21.5, "elastic constant C₁₂": 14.0, "elastic constant C₄₄": 14.3}, "minus_measured": {"bulk modulus": -1.9, "elastic constant C₁₁": -6.3, "elastic constant C₁₂": -4.2, "elastic constant C₄₄": -2.0}}, {"method": "optB86b-vdW", "program": "VASP 6.6.1", "structure_from": "optB86b-vdW", "calculation": "small strains", "values": {"bulk modulus": 17.4, "elastic constant C₁₁": 22.5, "elastic constant C₁₂": 14.9, "elastic constant C₄₄": 12.2}, "minus_measured": {"bulk modulus": -1.0, "elastic constant C₁₁": -5.3, "elastic constant C₁₂": -3.3, "elastic constant C₄₄": -4.1}}, {"method": "optB88-vdW", "program": "VASP 6.6.1", "structure_from": "optB88-vdW", "calculation": "small strains", "values": {"bulk modulus": 17.3, "elastic constant C₁₁": 22.1, "elastic constant C₁₂": 14.9, "elastic constant C₄₄": 10.5}, "minus_measured": {"bulk modulus": -1.1, "elastic constant C₁₁": -5.7, "elastic constant C₁₂": -3.3, "elastic constant C₄₄": -5.8}}, {"method": "PBE+D3", "program": "our DFT code", "structure_from": "PBE+D3", "calculation": "small strains", "values": {"bulk modulus": 17.8, "elastic constant C₁₁": 22.9, "elastic constant C₁₂": 15.3, "elastic constant C₄₄": 12.6}, "minus_measured": {"bulk modulus": -0.6, "elastic constant C₁₁": -4.9, "elastic constant C₁₂": -2.9, "elastic constant C₄₄": -3.7}, "vCPU_hours": 0.022, "longest_run": "Our DFT code, PBE+D3 relaxation in a fixed cell for the elastic constants (1 atom, 21×21×21 k-mesh, 1 step): 11 s on 4 vCPUs (Intel Xeon)"}, {"method": "rev-vdW-DF2", "program": "VASP 6.6.1", "structure_from": "rev-vdW-DF2", "calculation": "small strains", "values": {"bulk modulus": 17.2, "elastic constant C₁₁": 22.3, "elastic constant C₁₂": 14.7, "elastic constant C₄₄": 11.5}, "minus_measured": {"bulk modulus": -1.2, "elastic constant C₁₁": -5.5, "elastic constant C₁₂": -3.5, "elastic constant C₄₄": -4.8}}, {"method": "revPBE+D3", "program": "our DFT code", "structure_from": "revPBE+D3", "calculation": "small strains", "values": {"bulk modulus": 17.5, "elastic constant C₁₁": 22.5, "elastic constant C₁₂": 15.0, "elastic constant C₄₄": 13.9}, "minus_measured": {"bulk modulus": -0.9, "elastic constant C₁₁": -5.3, "elastic constant C₁₂": -3.2, "elastic constant C₄₄": -2.4}, "vCPU_hours": 0.0089, "longest_run": "Our DFT code, revPBE+D3 relaxation in a fixed cell for the elastic constants (1 atom, 21×21×21 k-mesh, 1 step): 4 s on 4 vCPUs (AMD EPYC)"}, {"method": "rVV10", "program": "VASP 6.6.1", "structure_from": "rVV10", "calculation": "small strains", "values": {"bulk modulus": 18.1, "elastic constant C₁₁": 23.2, "elastic constant C₁₂": 15.5, "elastic constant C₄₄": 11.6}, "minus_measured": {"bulk modulus": -0.3, "elastic constant C₁₁": -4.6, "elastic constant C₁₂": -2.7, "elastic constant C₄₄": -4.7}}, {"method": "vdW-DF-cx", "program": "VASP 6.6.1", "structure_from": "vdW-DF-cx", "calculation": "small strains", "values": {"bulk modulus": 17.1, "elastic constant C₁₁": 22.3, "elastic constant C₁₂": 14.5, "elastic constant C₄₄": 13.2}, "minus_measured": {"bulk modulus": -1.3, "elastic constant C₁₁": -5.5, "elastic constant C₁₂": -3.7, "elastic constant C₄₄": -3.1}}, {"method": "vdW-DF2", "program": "VASP 6.6.1", "structure_from": "vdW-DF2", "calculation": "small strains", "values": {"bulk modulus": 17.4, "elastic constant C₁₁": 21.8, "elastic constant C₁₂": 15.1, "elastic constant C₄₄": 9.4}, "minus_measured": {"bulk modulus": -1.0, "elastic constant C₁₁": -6.0, "elastic constant C₁₂": -3.1, "elastic constant C₄₄": -6.9}}, {"method": "vdW-DF3-opt2", "program": "VASP 6.6.1", "structure_from": "vdW-DF3-opt2", "calculation": "small strains", "values": {"bulk modulus": 17.4, "elastic constant C₁₁": 22.4, "elastic constant C₁₂": 14.9, "elastic constant C₄₄": 10.9}, "minus_measured": {"bulk modulus": -1.0, "elastic constant C₁₁": -5.4, "elastic constant C₁₂": -3.3, "elastic constant C₄₄": -5.4}}], "meta-GGAs": [{"method": "LAK", "program": "VASP 6.6.1", "structure_from": "LAK", "calculation": "small strains", "values": {"bulk modulus": 19.0, "elastic constant C₁₁": 23.9, "elastic constant C₁₂": 16.5, "elastic constant C₄₄": 19.1}, "minus_measured": {"bulk modulus": 0.6, "elastic constant C₁₁": -3.9, "elastic constant C₁₂": -1.7, "elastic constant C₄₄": 2.8}}, {"method": "MS2", "program": "VASP 6.6.1", "structure_from": "MS2", "calculation": "small strains", "magnetic_order_of_its_ground_state": "ferromagnetic, undecided", "notes": ["In our tests on magnetic metals, MS2's runs in VASP on one structure settled in states up to 0.17 eV per atom apart."], "values": {"bulk modulus": 18.5, "elastic constant C₁₁": 23.7, "elastic constant C₁₂": 15.9, "elastic constant C₄₄": 19.0}, "minus_measured": {"bulk modulus": 0.1, "elastic constant C₁₁": -4.1, "elastic constant C₁₂": -2.3, "elastic constant C₄₄": 2.7}}, {"method": "OFR2", "program": "VASP 6.6.1", "structure_from": "OFR2", "calculation": "small strains", "values": {"bulk modulus": 19.1, "elastic constant C₁₁": 24.4, "elastic constant C₁₂": 16.5, "elastic constant C₄₄": 17.5}, "minus_measured": {"bulk modulus": 0.7, "elastic constant C₁₁": -3.4, "elastic constant C₁₂": -1.7, "elastic constant C₄₄": 1.2}}, {"method": "revTPSS", "program": "VASP 6.6.1", "structure_from": "revTPSS", "calculation": "small strains", "values": {"bulk modulus": 17.3, "elastic constant C₁₁": 22.6, "elastic constant C₁₂": 14.7, "elastic constant C₄₄": 15.4}, "minus_measured": {"bulk modulus": -1.1, "elastic constant C₁₁": -5.2, "elastic constant C₁₂": -3.5, "elastic constant C₄₄": -0.9}}, {"method": "r²SCAN", "program": "our DFT code", "structure_from": "r²SCAN", "calculation": "small strains", "values": {"bulk modulus": 17.7, "elastic constant C₁₁": 22.5, "elastic constant C₁₂": 15.3, "elastic constant C₄₄": 16.3}, "minus_measured": {"bulk modulus": -0.7, "elastic constant C₁₁": -5.3, "elastic constant C₁₂": -2.9, "elastic constant C₄₄": 0.0}, "vCPU_hours": 0.049, "longest_run": "Our DFT code, r²SCAN relaxation in a fixed cell for the elastic constants (1 atom, 21×21×21 k-mesh, 1 step): 7 s on 16 vCPUs (AMD EPYC)"}, {"method": "r²SCAN", "program": "VASP 6.6.1", "structure_from": "r²SCAN", "calculation": "small strains", "values": {"bulk modulus": 17.8, "elastic constant C₁₁": 22.6, "elastic constant C₁₂": 15.4, "elastic constant C₄₄": 16.5}, "minus_measured": {"bulk modulus": -0.6, "elastic constant C₁₁": -5.2, "elastic constant C₁₂": -2.8, "elastic constant C₄₄": 0.2}}, {"method": "r²SCAN+D3", "program": "our DFT code", "structure_from": "r²SCAN+D3", "calculation": "small strains", "values": {"bulk modulus": 18.1, "elastic constant C₁₁": 23.0, "elastic constant C₁₂": 15.7, "elastic constant C₄₄": 16.6}, "minus_measured": {"bulk modulus": -0.3, "elastic constant C₁₁": -4.8, "elastic constant C₁₂": -2.5, "elastic constant C₄₄": 0.3}, "vCPU_hours": 0.062, "longest_run": "Our DFT code, r²SCAN+D3 relaxation in a fixed cell for the elastic constants (1 atom, 21×21×21 k-mesh, 1 step): 7 s on 16 vCPUs (Intel Xeon)"}, {"method": "r²SCAN+D4", "program": "our DFT code", "structure_from": "r²SCAN+D4", "calculation": "small strains", "values": {"bulk modulus": 19.8, "elastic constant C₁₁": 24.5, "elastic constant C₁₂": 17.4, "elastic constant C₄₄": 16.4}, "minus_measured": {"bulk modulus": 1.4, "elastic constant C₁₁": -3.3, "elastic constant C₁₂": -0.8, "elastic constant C₄₄": 0.1}, "vCPU_hours": 0.071, "longest_run": "Our DFT code, r²SCAN+D4 relaxation in a fixed cell for the elastic constants (1 atom, 21×21×21 k-mesh, 1 step): 9 s on 16 vCPUs (AMD EPYC)"}, {"method": "r²SCAN+rVV10", "program": "our DFT code", "structure_from": "r²SCAN+rVV10", "calculation": "small strains", "values": {"bulk modulus": 18.0, "elastic constant C₁₁": 22.8, "elastic constant C₁₂": 15.6, "elastic constant C₄₄": 16.5}, "minus_measured": {"bulk modulus": -0.4, "elastic constant C₁₁": -5.0, "elastic constant C₁₂": -2.6, "elastic constant C₄₄": 0.2}, "vCPU_hours": 0.076, "longest_run": "Our DFT code, r²SCAN+rVV10 relaxation in a fixed cell for the elastic constants (1 atom, 21×21×21 k-mesh, 1 step): 10 s on 16 vCPUs (Intel Xeon)"}, {"method": "r²SCAN, Reuss's bound at 300 K", "program": "Our DFT code; the learned potential PET-OMAD; the learned potential PET-MAD; the learned potential PET-OMat", "structure_from": "r²SCAN", "calculation": "quasi-harmonic phonons", "notes": ["Learned potentials only chose its wavevectors and screened its stability."], "values": {"bulk modulus": 17.1}, "details": {"bulk modulus": "and 17.9 at 0 K without vibrations"}, "minus_measured": {"bulk modulus": -1.3}, "vCPU_hours": 0.34, "longest_run": "Our DFT code, r²SCAN single point (6 atoms, 126 k-points): 27 s on 4 vCPUs (AMD EPYC)"}], "hybrid functionals": [{"method": "B3LYP", "program": "our DFT code", "structure_from": "B3LYP", "calculation": "small strains in a hybrid", "notes": ["Our DFT code strained the relaxed crystal in B3LYP. Its stresses are corrected for a coarse k-mesh by runs of r²SCAN."], "caution": "Some of these results are doubtful; see the notes after them.", "values": {"bulk modulus": 16.2, "elastic constant C₁₁": 22.3, "elastic constant C₁₂": 13.2, "elastic constant C₄₄": 15.8}, "minus_measured": {"bulk modulus": -2.2, "elastic constant C₁₁": -5.5, "elastic constant C₁₂": -5.0, "elastic constant C₄₄": -0.5}, "vCPU_hours": 0.68, "longest_run": "Our DFT code, B3LYP single point for the elastic constants (1 atom, 11×11×11 k-mesh): 49 s on 16 vCPUs (Intel Xeon)", "notes_on_the_results": {"notes": ["With 1,331 k-points on the coarse mesh in place of 1,024, the bulk and shear moduli are 15.6 and 8.7 GPa, and single strains' stiffnesses move by up to 11%."]}}, {"method": "HSE06", "program": "our DFT code", "structure_from": "HSE06", "calculation": "small strains in HSE06", "notes": ["Our DFT code strained the relaxed crystal in HSE06. Its stresses are corrected for a coarse k-mesh by runs of r²SCAN."], "caution": "Some of these results are doubtful; see the notes after them.", "values": {"bulk modulus": 17.0, "elastic constant C₁₁": 22.6, "elastic constant C₁₂": 14.2, "elastic constant C₄₄": 17.3}, "minus_measured": {"bulk modulus": -1.4, "elastic constant C₁₁": -5.2, "elastic constant C₁₂": -4.0, "elastic constant C₄₄": 1.0}, "vCPU_hours": 0.65, "longest_run": "Our DFT code, HSE06 relaxation in a fixed cell for the elastic constants (1 atom, 1,024 k-points, 1 step): 45 s on 16 vCPUs (AMD EPYC)", "notes_on_the_results": {"notes": ["With 1,331 k-points on the coarse mesh in place of 1,024, the bulk and shear moduli are 16.9 and 9.5 GPa, and single strains' stiffnesses move by up to 5%."]}}, {"method": "HSE06+D3", "program": "our DFT code", "structure_from": "HSE06+D3", "calculation": "small strains in HSE06", "notes": ["Our DFT code strained the relaxed crystal in HSE06+D3. Its stresses are corrected for a coarse k-mesh by runs of r²SCAN+rVV10."], "caution": "Some of these results are doubtful; see the notes after them.", "values": {"bulk modulus": 18.2, "elastic constant C₁₁": 24.3, "elastic constant C₁₂": 15.1, "elastic constant C₄₄": 18.1}, "minus_measured": {"bulk modulus": -0.2, "elastic constant C₁₁": -3.5, "elastic constant C₁₂": -3.1, "elastic constant C₄₄": 1.8}, "vCPU_hours": 0.47, "longest_run": "Our DFT code, HSE06+D3 single point for the elastic constants (1 atom, 11×11×11 k-mesh): 35 s on 16 vCPUs (Intel Xeon)", "notes_on_the_results": {"notes": ["With 1,331 k-points on the coarse mesh in place of 1,000, the bulk and shear moduli are 18.2 and 10.1 GPa, and single strains' stiffnesses move by up to 6%."]}}, {"method": "HSEsol", "program": "our DFT code", "structure_from": "HSEsol", "calculation": "small strains in a hybrid", "notes": ["Our DFT code strained the relaxed crystal in HSEsol. Its stresses are corrected for a coarse k-mesh by runs of r²SCAN."], "caution": "Some of these results are doubtful; see the notes after them.", "values": {"bulk modulus": 17.4, "elastic constant C₁₁": 23.2, "elastic constant C₁₂": 14.5, "elastic constant C₄₄": 17.4}, "minus_measured": {"bulk modulus": -1.0, "elastic constant C₁₁": -4.6, "elastic constant C₁₂": -3.7, "elastic constant C₄₄": 1.1}, "vCPU_hours": 0.62, "longest_run": "Our DFT code, HSEsol single point for the elastic constants (1 atom, 11×11×11 k-mesh): 40 s on 16 vCPUs (Intel Xeon)", "notes_on_the_results": {"notes": ["With 1,331 k-points on the coarse mesh in place of 1,024, the bulk and shear moduli are 17.4 and 9.7 GPa, and single strains' stiffnesses move by up to 5%."]}}, {"method": "PBE0", "program": "our DFT code", "structure_from": "PBE0", "calculation": "small strains in a hybrid", "notes": ["Our DFT code strained the relaxed crystal in PBE0. Its stresses are corrected for a coarse k-mesh by runs of r²SCAN."], "caution": "Some of these results are doubtful; see the notes after them.", "values": {"bulk modulus": 17.3, "elastic constant C₁₁": 24.4, "elastic constant C₁₂": 13.8, "elastic constant C₄₄": 19.0}, "minus_measured": {"bulk modulus": -1.1, "elastic constant C₁₁": -3.4, "elastic constant C₁₂": -4.4, "elastic constant C₄₄": 2.7}, "vCPU_hours": 0.52, "longest_run": "Our DFT code, PBE0 relaxation in a fixed cell for the elastic constants (1 atom, 1,024 k-points, 1 step): 31 s on 16 vCPUs (AMD EPYC)", "notes_on_the_results": {"notes": ["With 1,331 k-points on the coarse mesh in place of 1,024, the bulk and shear moduli are 16.5 and 9.2 GPa, and single strains' stiffnesses move by up to 28%."]}}, {"method": "r²SCAN0", "program": "our DFT code", "structure_from": "r²SCAN0", "calculation": "small strains in a hybrid", "notes": ["Our DFT code strained the relaxed crystal in r²SCAN0. Its stresses are corrected for a coarse k-mesh by runs of r²SCAN."], "caution": "Some of these results are doubtful; see the notes after them.", "values": {"bulk modulus": 17.4, "elastic constant C₁₁": 24.2, "elastic constant C₁₂": 14.0, "elastic constant C₄₄": 20.0}, "minus_measured": {"bulk modulus": -1.0, "elastic constant C₁₁": -3.6, "elastic constant C₁₂": -4.2, "elastic constant C₄₄": 3.7}, "vCPU_hours": 0.97, "longest_run": "Our DFT code, r²SCAN0 single point for the elastic constants (1 atom, 11×11×11 k-mesh): 59 s on 16 vCPUs (Intel Xeon)", "notes_on_the_results": {"notes": ["With 1,331 k-points on the coarse mesh in place of 1,024, the bulk and shear moduli are 16.9 and 9.0 GPa, and single strains' stiffnesses move by up to 31%."]}}, {"method": "r²SCANh", "program": "our DFT code", "structure_from": "r²SCANh", "calculation": "small strains in a hybrid", "notes": ["Our DFT code strained the relaxed crystal in r²SCANh. Its stresses are corrected for a coarse k-mesh by runs of r²SCAN."], "caution": "Some of these results are doubtful; see the notes after them.", "values": {"bulk modulus": 17.6, "elastic constant C₁₁": 23.3, "elastic constant C₁₂": 14.8, "elastic constant C₄₄": 18.0}, "minus_measured": {"bulk modulus": -0.8, "elastic constant C₁₁": -4.5, "elastic constant C₁₂": -3.4, "elastic constant C₄₄": 1.7}, "vCPU_hours": 0.94, "longest_run": "Our DFT code, r²SCANh relaxation in a fixed cell for the elastic constants (1 atom, 1,024 k-points, 1 step): 1.7 min on 16 vCPUs (Intel Xeon)", "notes_on_the_results": {"notes": ["With 1,331 k-points on the coarse mesh in place of 1,024, the bulk and shear moduli are 17.5 and 9.5 GPa, and single strains' stiffnesses move by up to 7%."]}}], "the RPA": [{"method": "RPA", "program": "our DFT code", "structure_from": "r²SCAN", "calculation": "the RPA on the bulk modulus", "uncertainty_of_the_calculation": {"bulk modulus": 0.9}, "values": {"bulk modulus": 19.2}, "minus_measured": {"bulk modulus": 0.8}, "vCPU_hours": 31, "longest_run": "Our DFT code, RPA@r²SCAN total energy at reduced cutoffs with its ground state (1 atom, 8×8×8 k-mesh, 108 empty bands, 200 eV response cutoff): 32 min on 16 vCPUs (Intel Xeon)"}]}, "without_a_value": [{"methods": ["AFQMC on the volume, on r²SCAN in our DFT code"], "why": "Our set-up doesn't run it: As it's set up here, AFQMC walks closed shells at one k-point, so it takes only an insulator without moments, and this crystal isn't one."}, {"methods": ["small strains, on SCAN in VASP"], "why": "Our set-up doesn't run it: It has no ground state to start from. The electrons did not reach self-consistency."}], "notes_on_the_results": {"notes_on_several_methods": [{"methods": ["B3LYP", "HSE06", "HSE06+D3", "HSEsol", "PBE0", "r²SCAN0", "r²SCANh"], "note": "r²SCAN has next to no gap there, so that correction is rough."}]}}